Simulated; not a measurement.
{"formula": "PrLuSe3", "space_group": "Cmcm", "property": "magnetic order and moments", "units": {}, "notes": ["The measured volume is a single paper's, mostly at room temperature, and other papers' can differ from it by 1 or 2%.", "The starting structure is a measured one from the Crystallography Open Database, with 10 atoms in the primitive cell.", "Our PAW files hold the 4f electrons of Pr in the core, as those of a trivalent ion, so its 4f moments and levels are left out unless a method treats that shell by name.", "A method without structure_from relaxed the crystal itself. Its time sums all of its runs on this crystal, with any search of magnetic orders. A method with structure_from starts from that ground state, whose runs its time leaves out, and so does one with relaxed_again_from, which then relaxes the crystal by its own method. Runs on elements and free atoms, which many crystals share, are mostly left out too. Machines differ, so like runs' times can differ severalfold. K-points are counted before symmetry."], "measured": [{"quantity": "magnetic order", "value": "none", "conditions": "down to 2 K, by magnetic susceptibility, on a powder", "source": "Jin et al., Inorganic Chemistry, 2007", "remark": "The calculation holds the 4f electrons of Pr in the core, and so leaves out their moments."}], "calculated": {"the local density approximation": [{"method": "LDA, among collinear orders", "program": "our DFT code", "values": {"magnetic order": "none"}, "volume_above_measured_percent": -3.9, "vCPU_hours": 0.16, "longest_run": "Our DFT code, LDA relaxation (10 atoms, 96 k-points, 5 steps): 40 s on 4 vCPUs (AMD EPYC)"}], "GGAs": [{"method": "AM05, among collinear orders", "program": "VASP 6.6.1", "values": {"magnetic order": "none"}, "volume_above_measured_percent": -0.3}, {"method": "BLYP, among collinear orders", "program": "our DFT code", "values": {"magnetic order": "none"}, "volume_above_measured_percent": 9.5, "vCPU_hours": 0.18, "longest_run": "Our DFT code, BLYP relaxation (10 atoms, 80 k-points, 6 steps): 44 s on 4 vCPUs (AMD EPYC)"}, {"method": "PBE, among collinear orders", "program": "VASP 6.6.1", "values": {"magnetic order": "none"}, "volume_above_measured_percent": 3.9}, {"method": "PBE, among collinear orders", "program": "our DFT code", "values": {"magnetic order": "none"}, "volume_above_measured_percent": 3.7, "vCPU_hours": 0.18, "longest_run": "Our DFT code, PBE single point with band energies (10 atoms, 96 k-points, bands at 100 k-points): 62 s on 4 vCPUs (Intel Xeon)"}, {"method": "PBEsol, among collinear orders", "program": "our DFT code", "values": {"magnetic order": "none"}, "volume_above_measured_percent": -1.1, "vCPU_hours": 0.16, "longest_run": "Our DFT code, PBEsol relaxation (10 atoms, 80 k-points, 5 steps): 33 s on 4 vCPUs (AMD EPYC)"}, {"method": "PBEsol, among collinear orders", "program": "VASP 6.6.1", "values": {"magnetic order": "none"}, "volume_above_measured_percent": -0.9}, {"method": "revPBE, among collinear orders", "program": "our DFT code", "values": {"magnetic order": "none"}, "volume_above_measured_percent": 6.2, "vCPU_hours": 0.17, "longest_run": "Our DFT code, revPBE relaxation (10 atoms, 80 k-points, 6 steps): 47 s on 4 vCPUs (AMD EPYC)"}, {"method": "RPBE, among collinear orders", "program": "our DFT code", "values": {"magnetic order": "none"}, "volume_above_measured_percent": 7.2, "vCPU_hours": 0.23, "longest_run": "Our DFT code, RPBE relaxation (10 atoms, 80 k-points, 6 steps): 2.0 min on 4 vCPUs (Intel Xeon)"}], "GGAs with dispersion forces": [{"method": "BEEF-vdW, among collinear orders", "program": "VASP 6.6.1", "values": {"magnetic order": "none"}, "volume_above_measured_percent": 5.5}, {"method": "optB86b-vdW, among collinear orders", "program": "VASP 6.6.1", "values": {"magnetic order": "none"}, "volume_above_measured_percent": 1.3}, {"method": "optB88-vdW, among collinear orders", "program": "VASP 6.6.1", "values": {"magnetic order": "none"}, "volume_above_measured_percent": 3.0}, {"method": "PBE+D3, among collinear orders", "program": "our DFT code", "values": {"magnetic order": "none"}, "volume_above_measured_percent": 0.0, "vCPU_hours": 0.31, "longest_run": "Our DFT code, PBE+D3 relaxation (10 atoms, 80 k-points, 5 steps): 88 s on 4 vCPUs (Intel Xeon)"}, {"method": "rev-vdW-DF2, among collinear orders", "program": "VASP 6.6.1", "values": {"magnetic order": "none"}, "volume_above_measured_percent": 1.5}, {"method": "revPBE+D3, among collinear orders", "program": "our DFT code", "values": {"magnetic order": "none"}, "volume_above_measured_percent": -1.1, "vCPU_hours": 0.16, "longest_run": "Our DFT code, revPBE+D3 relaxation (10 atoms, 80 k-points, 7 steps): 43 s on 4 vCPUs (AMD EPYC)"}, {"method": "rVV10, among collinear orders", "program": "VASP 6.6.1", "values": {"magnetic order": "none"}, "volume_above_measured_percent": 5.7}, {"method": "vdW-DF-cx, among collinear orders", "program": "VASP 6.6.1", "values": {"magnetic order": "none"}, "volume_above_measured_percent": -0.1}, {"method": "vdW-DF2, among collinear orders", "program": "VASP 6.6.1", "values": {"magnetic order": "none"}, "volume_above_measured_percent": 11.8}, {"method": "vdW-DF3-opt2, among collinear orders", "program": "VASP 6.6.1", "values": {"magnetic order": "none"}, "volume_above_measured_percent": 1.0}], "meta-GGAs": [{"method": "LAK, among collinear orders", "program": "VASP 6.6.1", "values": {"magnetic order": "none"}, "volume_above_measured_percent": 6.8}, {"method": "MS2, among collinear orders", "program": "VASP 6.6.1", "values": {"magnetic order": "none"}, "volume_above_measured_percent": 0.9}, {"method": "OFR2, among collinear orders", "program": "VASP 6.6.1", "values": {"magnetic order": "none"}, "volume_above_measured_percent": -0.5}, {"method": "r²SCAN+D3, among collinear orders", "program": "our DFT code", "values": {"magnetic order": "none"}, "volume_above_measured_percent": 1.1, "vCPU_hours": 0.14, "longest_run": "Our DFT code, r²SCAN+D3 single point (10 atoms, 192 k-points): 38 s on 4 vCPUs (Intel Xeon)"}, {"method": "r²SCAN+D4, among collinear orders", "program": "our DFT code", "values": {"magnetic order": "none"}, "volume_above_measured_percent": 1.7, "vCPU_hours": 0.13, "longest_run": "Our DFT code, r²SCAN+D4 single point (10 atoms, 48 k-points, spin-polarised): 30 s on 4 vCPUs (Intel Xeon)"}, {"method": "r²SCAN+rVV10, among collinear orders", "program": "our DFT code", "values": {"magnetic order": "none"}, "volume_above_measured_percent": 1.2, "vCPU_hours": 0.15, "longest_run": "Our DFT code, r²SCAN+rVV10 single point (10 atoms, 192 k-points): 38 s on 4 vCPUs (Intel Xeon)"}, {"method": "r²SCAN, among collinear orders", "program": "our DFT code", "values": {"magnetic order": "none"}, "volume_above_measured_percent": 2.7, "vCPU_hours": 0.17, "longest_run": "Our DFT code, r²SCAN single point (10 atoms, 192 k-points): 37 s on 4 vCPUs (Intel Xeon)"}, {"method": "r²SCAN, among collinear orders", "program": "VASP 6.6.1", "values": {"magnetic order": "none"}, "volume_above_measured_percent": 3.0}, {"method": "SCAN, among collinear orders", "program": "VASP 6.6.1", "values": {"magnetic order": "none"}, "volume_above_measured_percent": 1.9}], "hybrid functionals": [{"method": "B3LYP, among a few collinear orders from r²SCAN's search", "program": "our DFT code", "values": {"magnetic order": "none"}, "volume_above_measured_percent": 7.5, "vCPU_hours": 2.1, "longest_run": "Our DFT code, B3LYP relaxation (10 atoms, 48 k-points, 6 steps): 4.9 min on 16 vCPUs (AMD EPYC)"}, {"method": "HSE06+D3, among a few collinear orders from r²SCAN's search", "program": "our DFT code", "values": {"magnetic order": "none"}, "volume_above_measured_percent": -1.9, "vCPU_hours": 2.4, "longest_run": "Our DFT code, HSE06+D3 relaxation (10 atoms, 48 k-points, 6 steps): 6.5 min on 16 vCPUs (AMD EPYC)"}, {"method": "HSE06, among a few collinear orders from r²SCAN's search", "program": "our DFT code", "values": {"magnetic order": "none"}, "volume_above_measured_percent": 2.8, "vCPU_hours": 2.0, "longest_run": "Our DFT code, HSE06 relaxation (10 atoms, 48 k-points, 4 steps): 5.4 min on 16 vCPUs (Intel Xeon)"}, {"method": "HSEsol, among a few collinear orders from r²SCAN's search", "program": "our DFT code", "values": {"magnetic order": "none"}, "volume_above_measured_percent": -0.3, "vCPU_hours": 2.6, "longest_run": "Our DFT code, HSEsol relaxation (10 atoms, 48 k-points, 6 steps): 7.9 min on 16 vCPUs (Intel Xeon)"}, {"method": "PBE0, among a few collinear orders from r²SCAN's search", "program": "our DFT code", "values": {"magnetic order": "none"}, "volume_above_measured_percent": 2.8, "vCPU_hours": 2.6, "longest_run": "Our DFT code, PBE0 relaxation (10 atoms, 48 k-points, 4 steps): 6.7 min on 16 vCPUs (AMD EPYC)"}, {"method": "r²SCAN0, among a few collinear orders from r²SCAN's search", "program": "our DFT code", "values": {"magnetic order": "none"}, "volume_above_measured_percent": 2.5, "vCPU_hours": 2.5, "longest_run": "Our DFT code, r²SCAN0 relaxation (10 atoms, 48 k-points, 4 steps): 3.2 min on 16 vCPUs (AMD EPYC)"}, {"method": "r²SCANh, among a few collinear orders from r²SCAN's search", "program": "our DFT code", "values": {"magnetic order": "none"}, "volume_above_measured_percent": 2.7, "vCPU_hours": 4.1, "longest_run": "Our DFT code, r²SCANh relaxation (10 atoms, 48 k-points, 4 steps): 12 min on 16 vCPUs (AMD EPYC)"}]}, "without_a_value": [{"methods": ["HSE06 in VASP"], "why": "Our set-up doesn't run it."}, {"methods": ["r²SCAN in ABINIT"], "why": "Our set-up doesn't run it."}, {"methods": ["revTPSS in VASP"], "why": "Our set-up doesn't run it."}, {"methods": ["r²SCAN-L in VASP"], "why": "Our set-up doesn't run it."}]}